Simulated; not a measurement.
{"formula": "CdS", "space_group": "P6_3mc", "property": "permittivity and refractive index", "units": {}, "notes": ["A static permittivity can change greatly with temperature where a phonon is soft.", "An index that is measured with visible or near-infrared light lies above its long-wavelength limit, and the more so the nearer the light is to the gap.", "The starting structure is a measured one from the Crystallography Open Database, with 4 atoms in the primitive cell.", "A method without structure_from relaxed the crystal itself. Its time sums all of its runs on this crystal, with any search of magnetic orders. A method with structure_from starts from that ground state, whose runs its time leaves out, and so does one with relaxed_again_from, which then relaxes the crystal by its own method. Runs on elements and free atoms, which many crystals share, are mostly left out too. Machines differ, so like runs' times can differ severalfold. K-points are counted before symmetry."], "caution": "Some of these results are doubtful; see the notes after them.", "measured": [{"quantity": "static permittivity along c", "value": 8.73, "conditions": "along c", "source": "quoted by Planelles et al., arXiv:1611.00973, 2016"}, {"quantity": "static permittivity in the basal plane", "value": 8.28, "conditions": "in the basal plane", "source": "quoted by Planelles et al., arXiv:1611.00973, 2016"}, {"quantity": "electronic permittivity", "value": 5.25, "source": "quoted by Riemelmoser et al., Nature Communications, 2026"}, {"quantity": "refractive index along c", "value": 2.321, "conditions": "for light of 1,400 nm polarised along c, at room temperature", "source": "quoted by Durvasula and Murarka, GACIAC HB-84-01, 1984"}, {"quantity": "refractive index in the basal plane", "value": 2.304, "conditions": "for light of 1,400 nm polarised in the basal plane, at room temperature", "source": "quoted by Durvasula and Murarka, GACIAC HB-84-01, 1984"}], "calculated": {"the local density approximation": [{"method": "LDA", "program": "our DFT code", "structure_from": "LDA", "calculation": "the dielectric response", "qualified_as": {"refractive index along c": "of the electrons alone, at long wavelengths; not at the measured wavelength", "refractive index in the basal plane": "of the electrons alone, at long wavelengths; not at the measured wavelength"}, "caution": "Some of these results are doubtful; see the notes after them.", "values": {"static permittivity along c": 9.81, "static permittivity in the basal plane": 9.28, "electronic permittivity": 6.43, "refractive index along c": 2.55, "refractive index in the basal plane": 2.53}, "details": {"electronic permittivity": "a mean over directions, with 6.4 along a and 6.49 along c of the calculated P6_3mc cell"}, "minus_measured": {"static permittivity along c": 1.08, "static permittivity in the basal plane": 1.0, "electronic permittivity": 1.18}, "vCPU_hours": 0.071, "longest_run": "Our DFT code, LDA DFPT Γ-point phonons, permittivity and Born charges with their ground state (4 atoms, 320 k-points, 1,152-point k-mesh for the field's response in a reduced basis): 64 s on 4 vCPUs (Intel Xeon)", "notes_on_the_results": {"notes": ["In LDA, whose gaps are usually too narrow, the least direct gap is only 1.03 eV, so the index and the figures that follow from it may be too large."]}}], "GGAs": [{"method": "BLYP", "program": "our DFT code", "structure_from": "BLYP", "calculation": "the dielectric response", "qualified_as": {"refractive index along c": "of the electrons alone, at long wavelengths; not at the measured wavelength", "refractive index in the basal plane": "of the electrons alone, at long wavelengths; not at the measured wavelength"}, "caution": "Some of these results are doubtful; see the notes after them.", "values": {"static permittivity along c": 11.5, "static permittivity in the basal plane": 10.7, "electronic permittivity": 6.36, "refractive index along c": 2.53, "refractive index in the basal plane": 2.52}, "details": {"electronic permittivity": "a mean over directions, with 6.34 along a and 6.41 along c of the calculated P6_3mc cell"}, "minus_measured": {"static permittivity along c": 2.8, "static permittivity in the basal plane": 2.4, "electronic permittivity": 1.11}, "vCPU_hours": 0.082, "longest_run": "Our DFT code, BLYP DFPT Γ-point phonons, permittivity and Born charges with their ground state (4 atoms, 320 k-points, 1,568-point non-uniform k-mesh for the field's response in a reduced basis): 74 s on 4 vCPUs (Intel Xeon)", "notes_on_the_results": {"notes": ["In BLYP, whose gaps are usually too narrow, the least direct gap is only 0.90 eV, so the index and the figures that follow from it may be too large."]}}, {"method": "PBE", "program": "our DFT code", "structure_from": "PBE", "calculation": "the dielectric response", "qualified_as": {"refractive index along c": "of the electrons alone, at long wavelengths; not at the measured wavelength", "refractive index in the basal plane": "of the electrons alone, at long wavelengths; not at the measured wavelength"}, "caution": "Some of these results are doubtful; see the notes after them.", "values": {"static permittivity along c": 10.5, "static permittivity in the basal plane": 9.79, "electronic permittivity": 6.09, "refractive index along c": 2.48, "refractive index in the basal plane": 2.46}, "details": {"electronic permittivity": "a mean over directions, with 6.07 along a and 6.14 along c of the calculated P6_3mc cell"}, "minus_measured": {"static permittivity along c": 1.8, "static permittivity in the basal plane": 1.51, "electronic permittivity": 0.84}, "vCPU_hours": 0.2, "longest_run": "Our DFT code, PBE DFPT Γ-point phonons, permittivity and Born charges with their ground state (4 atoms, 320 k-points, 1,568-point k-mesh for the field's response in a reduced basis): 3.0 min on 4 vCPUs (Intel Xeon)", "notes_on_the_results": {"notes": ["In PBE, whose gaps are usually too narrow, the least direct gap is only 1.11 eV, so the index and the figures that follow from it may be too large."]}}, {"method": "PBEsol", "program": "our DFT code", "structure_from": "PBEsol", "calculation": "the dielectric response", "qualified_as": {"refractive index along c": "of the electrons alone, at long wavelengths; not at the measured wavelength", "refractive index in the basal plane": "of the electrons alone, at long wavelengths; not at the measured wavelength"}, "caution": "Some of these results are doubtful; see the notes after them.", "values": {"static permittivity along c": 10.0, "static permittivity in the basal plane": 9.39, "electronic permittivity": 6.26, "refractive index along c": 2.51, "refractive index in the basal plane": 2.5}, "details": {"electronic permittivity": "a mean over directions, with 6.23 along a and 6.31 along c of the calculated P6_3mc cell"}, "minus_measured": {"static permittivity along c": 1.3, "static permittivity in the basal plane": 1.11, "electronic permittivity": 1.01}, "vCPU_hours": 0.088, "longest_run": "Our DFT code, PBEsol DFPT Γ-point phonons, permittivity and Born charges with their ground state (4 atoms, 320 k-points, 1,568-point k-mesh for the field's response in a reduced basis): 79 s on 4 vCPUs (Intel Xeon)", "notes_on_the_results": {"notes": ["In PBEsol, whose gaps are usually too narrow, the least direct gap is only 1.10 eV, so the index and the figures that follow from it may be too large."]}}, {"method": "PBEsol", "program": "our DFT code", "structure_from": "r²SCAN+rVV10", "calculation": "the electrons' response", "qualified_as": {"electronic permittivity": "on the structure from r²SCAN+rVV10", "refractive index along c": "on the structure from r²SCAN+rVV10, of the electrons alone, at long wavelengths; not at the measured wavelength", "refractive index in the basal plane": "on the structure from r²SCAN+rVV10, of the electrons alone, at long wavelengths; not at the measured wavelength"}, "values": {"electronic permittivity": 6.29, "refractive index along c": 2.52, "refractive index in the basal plane": 2.5}, "details": {"electronic permittivity": "a mean over directions, with 6.26 along a and 6.34 along c of the calculated P6_3mc cell"}, "minus_measured": {"electronic permittivity": 1.04}, "vCPU_hours": 0.062, "longest_run": "Our DFT code, PBEsol DFPT permittivity and Born charges with their ground state (4 atoms, 196 k-points, 600-point non-uniform k-mesh for the field's response in a reduced basis): 54 s on 4 vCPUs (Intel Xeon)"}, {"method": "revPBE", "program": "our DFT code", "structure_from": "revPBE", "calculation": "the dielectric response", "qualified_as": {"refractive index along c": "of the electrons alone, at long wavelengths; not at the measured wavelength", "refractive index in the basal plane": "of the electrons alone, at long wavelengths; not at the measured wavelength"}, "caution": "Some of these results are doubtful; see the notes after them.", "values": {"static permittivity along c": 10.8, "static permittivity in the basal plane": 10.0, "electronic permittivity": 5.93, "refractive index along c": 2.45, "refractive index in the basal plane": 2.43}, "details": {"electronic permittivity": "a mean over directions, with 5.91 along a and 5.98 along c of the calculated P6_3mc cell"}, "minus_measured": {"static permittivity along c": 2.1, "static permittivity in the basal plane": 1.7, "electronic permittivity": 0.68}, "vCPU_hours": 0.088, "longest_run": "Our DFT code, revPBE DFPT Γ-point phonons, permittivity and Born charges with their ground state (4 atoms, 320 k-points, 1,568-point k-mesh for the field's response in a reduced basis): 79 s on 4 vCPUs (Intel Xeon)", "notes_on_the_results": {"notes": ["In revPBE, whose gaps are usually too narrow, the least direct gap is only 1.18 eV, so the index and the figures that follow from it may be too large."]}}, {"method": "RPBE", "program": "our DFT code", "structure_from": "RPBE", "calculation": "the dielectric response", "qualified_as": {"refractive index along c": "of the electrons alone, at long wavelengths; not at the measured wavelength", "refractive index in the basal plane": "of the electrons alone, at long wavelengths; not at the measured wavelength"}, "caution": "Some of these results are doubtful; see the notes after them.", "values": {"static permittivity along c": 10.9, "static permittivity in the basal plane": 10.1, "electronic permittivity": 5.88, "refractive index along c": 2.44, "refractive index in the basal plane": 2.42}, "details": {"electronic permittivity": "a mean over directions, with 5.86 along a and 5.93 along c of the calculated P6_3mc cell"}, "minus_measured": {"static permittivity along c": 2.2, "static permittivity in the basal plane": 1.8, "electronic permittivity": 0.63}, "vCPU_hours": 0.094, "longest_run": "Our DFT code, RPBE DFPT Γ-point phonons, permittivity and Born charges with their ground state (4 atoms, 320 k-points, 1,568-point k-mesh for the field's response in a reduced basis): 85 s on 4 vCPUs (Intel Xeon)", "notes_on_the_results": {"notes": ["In RPBE, whose gaps are usually too narrow, the least direct gap is only 1.20 eV, so the index and the figures that follow from it may be too large."]}}], "GGAs with dispersion forces": [{"method": "PBE+D3", "program": "our DFT code", "structure_from": "PBE+D3", "calculation": "the dielectric response", "qualified_as": {"refractive index along c": "of the electrons alone, at long wavelengths; not at the measured wavelength", "refractive index in the basal plane": "of the electrons alone, at long wavelengths; not at the measured wavelength"}, "caution": "Some of these results are doubtful; see the notes after them.", "values": {"static permittivity along c": 9.85, "static permittivity in the basal plane": 9.24, "electronic permittivity": 6.02, "refractive index along c": 2.47, "refractive index in the basal plane": 2.45}, "details": {"electronic permittivity": "a mean over directions, with 6 along a and 6.08 along c of the calculated P6_3mc cell"}, "minus_measured": {"static permittivity along c": 1.12, "static permittivity in the basal plane": 0.96, "electronic permittivity": 0.77}, "vCPU_hours": 0.18, "longest_run": "Our DFT code, PBE+D3 DFPT Γ-point phonons, permittivity and Born charges with their ground state (4 atoms, 320 k-points, 1,568-point k-mesh for the field's response in a reduced basis): 2.7 min on 4 vCPUs (Intel Xeon)", "notes_on_the_results": {"notes": ["In PBE+D3, whose gaps are usually too narrow, the least direct gap is only 1.20 eV, so the index and the figures that follow from it may be too large."]}}, {"method": "revPBE+D3", "program": "our DFT code", "structure_from": "revPBE+D3", "calculation": "the dielectric response", "qualified_as": {"refractive index along c": "of the electrons alone, at long wavelengths; not at the measured wavelength", "refractive index in the basal plane": "of the electrons alone, at long wavelengths; not at the measured wavelength"}, "caution": "Some of these results are doubtful; see the notes after them.", "values": {"static permittivity along c": 9.46, "static permittivity in the basal plane": 8.92, "electronic permittivity": 5.82, "refractive index along c": 2.43, "refractive index in the basal plane": 2.41}, "details": {"electronic permittivity": "a mean over directions, with 5.79 along a and 5.88 along c of the calculated P6_3mc cell"}, "minus_measured": {"static permittivity along c": 0.73, "static permittivity in the basal plane": 0.64, "electronic permittivity": 0.57}, "vCPU_hours": 0.09, "longest_run": "Our DFT code, revPBE+D3 DFPT Γ-point phonons, permittivity and Born charges with their ground state (4 atoms, 320 k-points, 1,568-point k-mesh for the field's response in a reduced basis): 81 s on 4 vCPUs (Intel Xeon)", "notes_on_the_results": {"notes": ["In revPBE+D3, whose gaps are usually too narrow, the least direct gap is only 1.36 eV, so the index and the figures that follow from it may be too large."]}}], "meta-GGAs": [{"method": "r²SCAN", "program": "our DFT code", "structure_from": "r²SCAN+rVV10", "calculation": "the dielectric response", "qualified_as": {"refractive index along c": "of the electrons alone, at long wavelengths; not at the measured wavelength", "refractive index in the basal plane": "of the electrons alone, at long wavelengths; not at the measured wavelength"}, "values": {"electronic permittivity": 5.39, "refractive index along c": 2.33, "refractive index in the basal plane": 2.32}, "details": {"electronic permittivity": "a mean over directions, with 5.37 along a and 5.43 along c of the calculated P6_3mc cell"}, "minus_measured": {"electronic permittivity": 0.14}, "vCPU_hours": 0.19, "longest_run": "Our DFT code, r²SCAN+rVV10 finite-difference Γ-point phonons with their ground state (4 atoms, 196 k-points): 87 s on 4 vCPUs (Intel Xeon)", "time_is_shared_with": ["r²SCAN+rVV10"]}, {"method": "r²SCAN", "program": "our DFT code", "structure_from": "r²SCAN", "calculation": "the dielectric response", "qualified_as": {"refractive index along c": "of the electrons alone, at long wavelengths; not at the measured wavelength", "refractive index in the basal plane": "of the electrons alone, at long wavelengths; not at the measured wavelength"}, "values": {"static permittivity along c": 9.3, "static permittivity in the basal plane": 8.72, "electronic permittivity": 5.4, "refractive index along c": 2.33, "refractive index in the basal plane": 2.32}, "details": {"electronic permittivity": "a mean over directions, with 5.38 along a and 5.45 along c of the calculated P6_3mc cell"}, "minus_measured": {"static permittivity along c": 0.57, "static permittivity in the basal plane": 0.44, "electronic permittivity": 0.15}, "vCPU_hours": 0.11, "longest_run": "Our DFT code, r²SCAN DFPT Γ-point phonons, permittivity and Born charges with their ground state (4 atoms, 196 k-points, 600-point k-mesh for the field's response in a reduced basis): 95 s on 4 vCPUs (Intel Xeon)"}, {"method": "r²SCAN", "program": "our DFT code", "structure_from": "r²SCAN+D4", "calculation": "the dielectric response", "qualified_as": {"refractive index along c": "of the electrons alone, at long wavelengths; not at the measured wavelength", "refractive index in the basal plane": "of the electrons alone, at long wavelengths; not at the measured wavelength"}, "values": {"electronic permittivity": 5.39, "refractive index along c": 2.33, "refractive index in the basal plane": 2.32}, "details": {"electronic permittivity": "a mean over directions, with 5.37 along a and 5.44 along c of the calculated P6_3mc cell"}, "minus_measured": {"electronic permittivity": 0.14}, "vCPU_hours": 0.13, "longest_run": "Our DFT code, r²SCAN DFPT permittivity and Born charges with their ground state (4 atoms, 196 k-points, 600-point k-mesh for the field's response in a reduced basis): 91 s on 4 vCPUs (Intel Xeon)", "time_is_shared_with": ["r²SCAN+D4"]}, {"method": "r²SCAN with spin–orbit coupling, by independent particles and with the shift to HSE06's gap", "program": "our DFT code", "structure_from": "r²SCAN+rVV10", "calculation": "an absorption spectrum with spin–orbit coupling", "qualified_as": {"electronic permittivity": "a mean over directions"}, "values": {"electronic permittivity": 5.19}, "minus_measured": {"electronic permittivity": -0.06}, "vCPU_hours": 3.9, "longest_run": "Our DFT code, r²SCAN+SOC single point with independent-particle optics (4 atoms, 196 k-points, 42,336-point k-mesh for the optics, 38 empty bands): 12 min on 16 vCPUs (AMD EPYC)", "time_is_shared_with": ["r²SCAN with spin–orbit coupling, by independent particles and with the shift to HSE06's gap, at 589 nm", "r²SCAN with spin–orbit coupling, by independent particles and with the shift to HSE06's gap, at long wavelengths"]}, {"method": "r²SCAN with spin–orbit coupling, by independent particles and with the shift to HSE06's gap, at 589 nm", "program": "our DFT code", "structure_from": "r²SCAN+rVV10", "calculation": "an absorption spectrum with spin–orbit coupling", "qualified_as": {"refractive index": "a mean over directions; not at the measured wavelength"}, "values": {"refractive index": 2.47}, "vCPU_hours": 3.9, "longest_run": "Our DFT code, r²SCAN+SOC single point with independent-particle optics (4 atoms, 196 k-points, 42,336-point k-mesh for the optics, 38 empty bands): 12 min on 16 vCPUs (AMD EPYC)", "time_is_shared_with": ["r²SCAN with spin–orbit coupling, by independent particles and with the shift to HSE06's gap", "r²SCAN with spin–orbit coupling, by independent particles and with the shift to HSE06's gap, at long wavelengths"]}, {"method": "r²SCAN with spin–orbit coupling, by independent particles and with the shift to HSE06's gap, at long wavelengths", "program": "our DFT code", "structure_from": "r²SCAN+rVV10", "calculation": "an absorption spectrum with spin–orbit coupling", "qualified_as": {"refractive index": "a mean over directions; not at the measured wavelength"}, "values": {"refractive index": 2.28}, "vCPU_hours": 3.9, "longest_run": "Our DFT code, r²SCAN+SOC single point with independent-particle optics (4 atoms, 196 k-points, 42,336-point k-mesh for the optics, 38 empty bands): 12 min on 16 vCPUs (AMD EPYC)", "time_is_shared_with": ["r²SCAN with spin–orbit coupling, by independent particles and with the shift to HSE06's gap", "r²SCAN with spin–orbit coupling, by independent particles and with the shift to HSE06's gap, at 589 nm"]}, {"method": "r²SCAN+D3", "program": "our DFT code", "structure_from": "r²SCAN+D3", "calculation": "the dielectric response", "qualified_as": {"refractive index along c": "of the electrons alone, at long wavelengths; not at the measured wavelength", "refractive index in the basal plane": "of the electrons alone, at long wavelengths; not at the measured wavelength"}, "caution": "Some of these results are doubtful; see the notes after them.", "values": {"static permittivity along c": 9.09, "static permittivity in the basal plane": 8.52, "electronic permittivity": 5.39, "refractive index along c": 2.33, "refractive index in the basal plane": 2.32}, "details": {"electronic permittivity": "a mean over directions, with 5.37 along a and 5.43 along c of the calculated P6_3mc cell"}, "minus_measured": {"static permittivity along c": 0.36, "static permittivity in the basal plane": 0.24, "electronic permittivity": 0.14}, "vCPU_hours": 0.16, "longest_run": "Our DFT code, r²SCAN+D3 DFPT Γ-point phonons, permittivity and Born charges with their ground state (4 atoms, 196 k-points, 600-point k-mesh for the field's response in a reduced basis): 2.4 min on 4 vCPUs (Intel Xeon)"}, {"method": "r²SCAN+D4", "program": "our DFT code", "structure_from": "r²SCAN+D4", "calculation": "the dielectric response", "values": {"static permittivity along c": 9.14, "static permittivity in the basal plane": 8.57}, "minus_measured": {"static permittivity along c": 0.41, "static permittivity in the basal plane": 0.29}, "vCPU_hours": 0.13, "longest_run": "Our DFT code, r²SCAN DFPT permittivity and Born charges with their ground state (4 atoms, 196 k-points, 600-point k-mesh for the field's response in a reduced basis): 91 s on 4 vCPUs (Intel Xeon)", "time_is_shared_with": ["r²SCAN"]}, {"method": "r²SCAN+rVV10", "program": "our DFT code", "structure_from": "r²SCAN+rVV10", "calculation": "the dielectric response", "values": {"static permittivity along c": 9.09, "static permittivity in the basal plane": 8.53}, "minus_measured": {"static permittivity along c": 0.36, "static permittivity in the basal plane": 0.25}, "vCPU_hours": 0.19, "longest_run": "Our DFT code, r²SCAN+rVV10 finite-difference Γ-point phonons with their ground state (4 atoms, 196 k-points): 87 s on 4 vCPUs (Intel Xeon)", "time_is_shared_with": ["r²SCAN"]}, {"method": "r²SCAN+rVV10", "program": "VASP 6.6.1", "structure_from": "r²SCAN+rVV10", "calculation": "the dielectric response", "qualified_as": {"refractive index along c": "of the electrons alone, at long wavelengths; not at the measured wavelength", "refractive index in the basal plane": "of the electrons alone, at long wavelengths; not at the measured wavelength"}, "notes": ["VASP calculated the response to a field from finite fields, and the vibrations at Γ from displacements in r²SCAN+rVV10, for the crystal as our DFT code relaxed it."], "values": {"static permittivity along c": 9.18, "static permittivity in the basal plane": 8.59, "electronic permittivity": 5.42, "refractive index along c": 2.34, "refractive index in the basal plane": 2.32}, "details": {"electronic permittivity": "a mean over directions, with 5.4 along a and 5.48 along c of the calculated P6_3mc cell"}, "minus_measured": {"static permittivity along c": 0.45, "static permittivity in the basal plane": 0.31, "electronic permittivity": 0.17}}, {"method": "r²SCAN+rVV10 with independent particles and r²SCAN+rVV10's gap", "program": "our DFT code", "structure_from": "r²SCAN+rVV10", "calculation": "an absorption spectrum", "qualified_as": {"electronic permittivity": "a mean over directions", "refractive index": "at long wavelengths; a mean over directions; not at the measured wavelength"}, "values": {"electronic permittivity": 5.67, "refractive index": 2.38}, "minus_measured": {"electronic permittivity": 0.42}, "vCPU_hours": 0.072, "longest_run": "Our DFT code, r²SCAN+rVV10 single point with independent-particle optics (4 atoms, 245 k-points, 19 empty bands): 58 s on 4 vCPUs (Intel Xeon)"}], "hybrid functionals": [{"method": "B3LYP", "program": "our DFT code", "structure_from": "B3LYP", "calculation": "the dielectric response", "qualified_as": {"refractive index along c": "of the electrons alone, at long wavelengths; not at the measured wavelength", "refractive index in the basal plane": "of the electrons alone, at long wavelengths; not at the measured wavelength"}, "caution": "Some of these results are doubtful; see the notes after them.", "values": {"static permittivity along c": 9.76, "static permittivity in the basal plane": 9.11, "electronic permittivity": 5.24, "refractive index along c": 2.3, "refractive index in the basal plane": 2.28}, "details": {"electronic permittivity": "a mean over directions, with 5.22 along a and 5.29 along c of the calculated P6_3mc cell"}, "minus_measured": {"static permittivity along c": 1.03, "static permittivity in the basal plane": 0.83, "electronic permittivity": -0.01}, "vCPU_hours": 1.5, "longest_run": "Our DFT code, B3LYP DFPT Γ-point phonons with their ground state (4 atoms, 196 k-points): 2.0 min on 32 vCPUs (Intel Xeon)"}, {"method": "HSE06", "program": "our DFT code", "structure_from": "HSE06", "calculation": "the dielectric response", "qualified_as": {"refractive index along c": "of the electrons alone, at long wavelengths; not at the measured wavelength", "refractive index in the basal plane": "of the electrons alone, at long wavelengths; not at the measured wavelength"}, "values": {"static permittivity along c": 9.04, "static permittivity in the basal plane": 8.47, "electronic permittivity": 5.09, "refractive index along c": 2.27, "refractive index in the basal plane": 2.25}, "details": {"electronic permittivity": "a mean over directions, with 5.07 along a and 5.13 along c of the calculated P6_3mc cell"}, "minus_measured": {"static permittivity along c": 0.31, "static permittivity in the basal plane": 0.19, "electronic permittivity": -0.16}, "vCPU_hours": 1.8, "longest_run": "Our DFT code, HSE06 DFPT permittivity and Born charges with their ground state (4 atoms, 75 k-points, 600-point k-mesh for the field's response in a reduced basis, 18-point k-mesh for the exact exchange in that response): 2.8 min on 16 vCPUs (Intel Xeon)"}, {"method": "HSE06", "program": "our DFT code", "structure_from": "r²SCAN+rVV10", "calculation": "the electrons' response", "qualified_as": {"electronic permittivity": "on the structure from r²SCAN+rVV10", "refractive index along c": "on the structure from r²SCAN+rVV10, of the electrons alone, at long wavelengths; not at the measured wavelength", "refractive index in the basal plane": "on the structure from r²SCAN+rVV10, of the electrons alone, at long wavelengths; not at the measured wavelength"}, "values": {"electronic permittivity": 5.09, "refractive index along c": 2.26, "refractive index in the basal plane": 2.25}, "details": {"electronic permittivity": "a mean over directions, with 5.06 along a and 5.13 along c of the calculated P6_3mc cell"}, "minus_measured": {"electronic permittivity": -0.16}, "vCPU_hours": 0.82, "longest_run": "Our DFT code, HSE06 DFPT permittivity and Born charges with their ground state (4 atoms, 75 k-points, 600-point k-mesh for the field's response in a reduced basis, 18-point k-mesh for the exact exchange in that response): 2.8 min on 16 vCPUs (Intel Xeon)"}, {"method": "HSE06+D3", "program": "our DFT code", "structure_from": "HSE06+D3", "calculation": "the dielectric response", "qualified_as": {"refractive index along c": "of the electrons alone, at long wavelengths; not at the measured wavelength", "refractive index in the basal plane": "of the electrons alone, at long wavelengths; not at the measured wavelength"}, "values": {"static permittivity along c": 8.48, "static permittivity in the basal plane": 7.99, "electronic permittivity": 5.09, "refractive index along c": 2.27, "refractive index in the basal plane": 2.25}, "details": {"electronic permittivity": "a mean over directions, with 5.06 along a and 5.14 along c of the calculated P6_3mc cell"}, "minus_measured": {"static permittivity along c": -0.25, "static permittivity in the basal plane": -0.29, "electronic permittivity": -0.16}, "vCPU_hours": 1.5, "longest_run": "Our DFT code, HSE06 DFPT permittivity and Born charges with their ground state (4 atoms, 75 k-points, 600-point k-mesh for the field's response in a reduced basis, 18-point k-mesh for the exact exchange in that response): 3.3 min on 16 vCPUs (Intel Xeon)"}, {"method": "HSEsol", "program": "our DFT code", "structure_from": "HSEsol", "calculation": "the dielectric response", "qualified_as": {"refractive index along c": "of the electrons alone, at long wavelengths; not at the measured wavelength", "refractive index in the basal plane": "of the electrons alone, at long wavelengths; not at the measured wavelength"}, "values": {"static permittivity along c": 8.76, "static permittivity in the basal plane": 8.23, "electronic permittivity": 5.22, "refractive index along c": 2.3, "refractive index in the basal plane": 2.28}, "details": {"electronic permittivity": "a mean over directions, with 5.2 along a and 5.27 along c of the calculated P6_3mc cell"}, "minus_measured": {"static permittivity along c": 0.03, "static permittivity in the basal plane": -0.05, "electronic permittivity": -0.03}, "vCPU_hours": 1.4, "longest_run": "Our DFT code, HSEsol DFPT Γ-point phonons with their ground state (4 atoms, 196 k-points): 2.6 min on 16 vCPUs (Intel Xeon)"}, {"method": "PBE0", "program": "our DFT code", "structure_from": "PBE0", "calculation": "the dielectric response", "qualified_as": {"refractive index along c": "of the electrons alone, at long wavelengths; not at the measured wavelength", "refractive index in the basal plane": "of the electrons alone, at long wavelengths; not at the measured wavelength"}, "caution": "Some of these results are doubtful; see the notes after them.", "values": {"static permittivity along c": 8.96, "static permittivity in the basal plane": 8.4, "electronic permittivity": 5.05, "refractive index along c": 2.26, "refractive index in the basal plane": 2.24}, "details": {"electronic permittivity": "a mean over directions, with 5.03 along a and 5.09 along c of the calculated P6_3mc cell"}, "minus_measured": {"static permittivity along c": 0.23, "static permittivity in the basal plane": 0.12, "electronic permittivity": -0.2}, "vCPU_hours": 1.1, "longest_run": "Our DFT code, r²SCAN DFPT permittivity and Born charges with their ground state (4 atoms, 196 k-points, 600-point k-mesh for the field's response in a reduced basis): 2.0 min on 4 vCPUs (Intel Xeon)"}, {"method": "r²SCAN+rVV10 with independent particles and HSE06's gap", "program": "our DFT code", "structure_from": "r²SCAN+rVV10", "calculation": "an absorption spectrum", "qualified_as": {"electronic permittivity": "a mean over directions"}, "values": {"electronic permittivity": 5.21}, "minus_measured": {"electronic permittivity": -0.04}, "vCPU_hours": 0.12, "longest_run": "Our DFT code, r²SCAN+rVV10 single point with independent-particle optics (4 atoms, 245 k-points, 19 empty bands): 28 s on 4 vCPUs (Intel Xeon)", "time_is_shared_with": ["r²SCAN+rVV10 with independent particles and HSE06's gap, at 589 nm", "r²SCAN+rVV10 with independent particles and HSE06's gap, at long wavelengths"]}, {"method": "r²SCAN+rVV10 with independent particles and HSE06's gap, at 589 nm", "program": "our DFT code", "structure_from": "r²SCAN+rVV10", "calculation": "an absorption spectrum", "qualified_as": {"refractive index": "a mean over directions; not at the measured wavelength"}, "values": {"refractive index": 2.47}, "vCPU_hours": 0.12, "longest_run": "Our DFT code, r²SCAN+rVV10 single point with independent-particle optics (4 atoms, 245 k-points, 19 empty bands): 28 s on 4 vCPUs (Intel Xeon)", "time_is_shared_with": ["r²SCAN+rVV10 with independent particles and HSE06's gap", "r²SCAN+rVV10 with independent particles and HSE06's gap, at long wavelengths"]}, {"method": "r²SCAN+rVV10 with independent particles and HSE06's gap, at long wavelengths", "program": "our DFT code", "structure_from": "r²SCAN+rVV10", "calculation": "an absorption spectrum", "qualified_as": {"refractive index": "a mean over directions; not at the measured wavelength"}, "values": {"refractive index": 2.28}, "vCPU_hours": 0.12, "longest_run": "Our DFT code, r²SCAN+rVV10 single point with independent-particle optics (4 atoms, 245 k-points, 19 empty bands): 28 s on 4 vCPUs (Intel Xeon)", "time_is_shared_with": ["r²SCAN+rVV10 with independent particles and HSE06's gap", "r²SCAN+rVV10 with independent particles and HSE06's gap, at 589 nm"]}, {"method": "r²SCAN0", "program": "our DFT code", "structure_from": "r²SCAN0", "calculation": "the dielectric response", "qualified_as": {"refractive index along c": "of the electrons alone, at long wavelengths; not at the measured wavelength", "refractive index in the basal plane": "of the electrons alone, at long wavelengths; not at the measured wavelength"}, "caution": "Some of these results are doubtful; see the notes after them.", "values": {"static permittivity along c": 8.56, "static permittivity in the basal plane": 8.05, "electronic permittivity": 4.86, "refractive index along c": 2.21, "refractive index in the basal plane": 2.2}, "details": {"electronic permittivity": "a mean over directions, with 4.84 along a and 4.89 along c of the calculated P6_3mc cell"}, "minus_measured": {"static permittivity along c": -0.17, "static permittivity in the basal plane": -0.23, "electronic permittivity": -0.39}, "vCPU_hours": 1.0, "longest_run": "Our DFT code, r²SCAN0 DFPT Γ-point phonons with their ground state (4 atoms, 196 k-points): 2.5 min on 16 vCPUs (Intel Xeon)"}, {"method": "r²SCANh", "program": "our DFT code", "structure_from": "r²SCANh", "calculation": "the dielectric response", "qualified_as": {"refractive index along c": "of the electrons alone, at long wavelengths; not at the measured wavelength", "refractive index in the basal plane": "of the electrons alone, at long wavelengths; not at the measured wavelength"}, "caution": "Some of these results are doubtful; see the notes after them.", "values": {"static permittivity along c": 8.95, "static permittivity in the basal plane": 8.4, "electronic permittivity": 5.13, "refractive index along c": 2.27, "refractive index in the basal plane": 2.26}, "details": {"electronic permittivity": "a mean over directions, with 5.1 along a and 5.17 along c of the calculated P6_3mc cell"}, "minus_measured": {"static permittivity along c": 0.22, "static permittivity in the basal plane": 0.12, "electronic permittivity": -0.12}, "vCPU_hours": 1.1, "longest_run": "Our DFT code, r²SCAN DFPT permittivity and Born charges with their ground state (4 atoms, 196 k-points, 600-point k-mesh for the field's response in a reduced basis): 2.0 min on 4 vCPUs (Intel Xeon)"}], "GW and the Bethe–Salpeter equation": [{"method": "r²SCAN+rVV10 with independent particles and G₀W₀'s gap", "program": "our DFT code", "structure_from": "r²SCAN+rVV10", "calculation": "an absorption spectrum", "qualified_as": {"electronic permittivity": "a mean over directions"}, "values": {"electronic permittivity": 5.05}, "minus_measured": {"electronic permittivity": -0.2}, "vCPU_hours": 1.2, "longest_run": "Our DFT code, G₀W₀@r²SCAN quasiparticle energies with their ground state (4 atoms, 2×2×2 k-mesh, 1,846 bands, 400 eV screening cutoff): 10 min on 4 vCPUs (Intel Xeon)", "time_is_shared_with": ["r²SCAN+rVV10 with independent particles and G₀W₀'s gap, at 589 nm", "r²SCAN+rVV10 with independent particles and G₀W₀'s gap, at long wavelengths"]}, {"method": "r²SCAN+rVV10 with independent particles and G₀W₀'s gap, at 589 nm", "program": "our DFT code", "structure_from": "r²SCAN+rVV10", "calculation": "an absorption spectrum", "qualified_as": {"refractive index": "a mean over directions; not at the measured wavelength"}, "notes": ["A shift to G₀W₀'s gap, with no excitons to draw the absorption back down, tends to make the index and its dispersion too low, most where the gap is wide."], "values": {"refractive index": 2.39}, "vCPU_hours": 1.2, "longest_run": "Our DFT code, G₀W₀@r²SCAN quasiparticle energies with their ground state (4 atoms, 2×2×2 k-mesh, 1,846 bands, 400 eV screening cutoff): 10 min on 4 vCPUs (Intel Xeon)", "time_is_shared_with": ["r²SCAN+rVV10 with independent particles and G₀W₀'s gap", "r²SCAN+rVV10 with independent particles and G₀W₀'s gap, at long wavelengths"]}, {"method": "r²SCAN+rVV10 with independent particles and G₀W₀'s gap, at long wavelengths", "program": "our DFT code", "structure_from": "r²SCAN+rVV10", "calculation": "an absorption spectrum", "qualified_as": {"refractive index": "a mean over directions; not at the measured wavelength"}, "notes": ["A shift to G₀W₀'s gap, with no excitons to draw the absorption back down, tends to make the index and its dispersion too low, most where the gap is wide."], "values": {"refractive index": 2.25}, "vCPU_hours": 1.2, "longest_run": "Our DFT code, G₀W₀@r²SCAN quasiparticle energies with their ground state (4 atoms, 2×2×2 k-mesh, 1,846 bands, 400 eV screening cutoff): 10 min on 4 vCPUs (Intel Xeon)", "time_is_shared_with": ["r²SCAN+rVV10 with independent particles and G₀W₀'s gap", "r²SCAN+rVV10 with independent particles and G₀W₀'s gap, at 589 nm"]}]}, "notes_on_the_results": {"notes_on_several_methods": [{"methods": ["LDA", "BLYP", "PBE", "PBEsol in our DFT code, on the structure from PBEsol", "revPBE", "RPBE", "PBE+D3", "revPBE+D3", "r²SCAN in our DFT code, on the structure from r²SCAN", "r²SCAN+D3"], "note": "The k-mesh may be coarse for the vibrations. It wasn't refined further, since a small error in their forces would change the static permittivity by under 4%."}, {"methods": ["B3LYP", "PBE0", "r²SCAN0", "r²SCANh"], "note": "The field's k-mesh was a little too coarse. So the response is corrected by two thirds of the change that r²SCAN shows from that mesh to a converged one, since HSE06's electronic permittivity changed by about that share in our tests."}]}}